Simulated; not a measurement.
{"formula": "CdTe", "space_group": "F-43m", "property": "sound and Debye temperature", "units": {"Debye temperature": "K"}, "notes": ["The starting structure is a measured one from the Crystallography Open Database, with 2 atoms in the primitive cell.", "A method without structure_from relaxed the crystal itself. Its time sums all of its runs on this crystal, with any search of magnetic orders. A method with structure_from starts from that ground state, whose runs its time leaves out, and so does one with relaxed_again_from, which then relaxes the crystal by its own method. Runs on elements and free atoms, which many crystals share, are mostly left out too. Machines differ, so like runs' times can differ severalfold. K-points are counted before symmetry."], "measured": [{"quantity": "Debye temperature", "value": 161, "conditions": "from the low-temperature heat capacity", "source": "Birch, Journal of Physics C: Solid State Physics, 1975"}], "calculated": {"hybrid functionals": [{"method": "B3LYP, from the polycrystal's moduli", "program": "dft", "structure_from": "B3LYP", "calculation": "small strains in a hybrid", "notes": ["The DFT code strained the relaxed crystal in B3LYP. Its stresses are corrected for a coarse k-mesh by runs of r²SCAN."], "values": {"Debye temperature": 166}, "minus_measured": {"Debye temperature": 5}, "vCPU_hours": 0.28, "longest_run": "r²SCAN relaxation in a fixed cell for the elastic constants (2 atoms, 9×9×9 k-mesh, 3 steps): 43 s on 4 vCPUs (AMD EPYC)"}, {"method": "HSE06+D3, from the polycrystal's moduli", "program": "dft", "structure_from": "HSE06+D3", "calculation": "small strains in HSE06", "notes": ["The DFT code strained the relaxed crystal in HSE06+D3. Its stresses are corrected for a coarse k-mesh by runs of r²SCAN+rVV10."], "values": {"Debye temperature": 161}, "minus_measured": {"Debye temperature": 0}, "vCPU_hours": 0.28, "longest_run": "HSE06+D3 relaxation in a fixed cell for the elastic constants (2 atoms, 4×4×4 k-mesh, 3 steps): 25 s on 16 vCPUs (Intel Xeon)"}, {"method": "HSE06, from the polycrystal's moduli", "program": "dft", "structure_from": "HSE06", "calculation": "small strains in HSE06", "notes": ["The DFT code strained the relaxed crystal in HSE06. Its stresses are corrected for a coarse k-mesh by runs of r²SCAN."], "values": {"Debye temperature": 167}, "minus_measured": {"Debye temperature": 6}, "vCPU_hours": 0.23, "longest_run": "HSE06 relaxation in a fixed cell for the elastic constants (2 atoms, 4×4×4 k-mesh, 2 steps): 27 s on 16 vCPUs (Intel Xeon)"}, {"method": "HSEsol, from the polycrystal's moduli", "program": "dft", "structure_from": "HSEsol", "calculation": "small strains in a hybrid", "notes": ["The DFT code strained the relaxed crystal in HSEsol. Its stresses are corrected for a coarse k-mesh by runs of r²SCAN."], "values": {"Debye temperature": 168}, "minus_measured": {"Debye temperature": 7}, "vCPU_hours": 0.37, "longest_run": "HSEsol relaxation in a fixed cell for the elastic constants (2 atoms, 4×4×4 k-mesh, 3 steps): 34 s on 16 vCPUs (AMD EPYC)"}, {"method": "PBE0, from the polycrystal's moduli", "program": "dft", "structure_from": "PBE0", "calculation": "small strains in a hybrid", "notes": ["The DFT code strained the relaxed crystal in PBE0. Its stresses are corrected for a coarse k-mesh by runs of r²SCAN."], "values": {"Debye temperature": 167}, "minus_measured": {"Debye temperature": 6}, "vCPU_hours": 0.3, "longest_run": "PBE0 relaxation in a fixed cell for the elastic constants (2 atoms, 4×4×4 k-mesh, 2 steps): 29 s on 16 vCPUs (Intel Xeon)"}, {"method": "r²SCAN0, from the polycrystal's moduli", "program": "dft", "structure_from": "r²SCAN0", "calculation": "small strains in a hybrid", "notes": ["The DFT code strained the relaxed crystal in r²SCAN0. Its stresses are corrected for a coarse k-mesh by runs of r²SCAN."], "values": {"Debye temperature": 169}, "minus_measured": {"Debye temperature": 8}, "vCPU_hours": 0.43, "longest_run": "r²SCAN0 relaxation in a fixed cell for the elastic constants (2 atoms, 4×4×4 k-mesh, 2 steps): 55 s on 16 vCPUs (AMD EPYC)"}, {"method": "r²SCANh, from the polycrystal's moduli", "program": "dft", "structure_from": "r²SCANh", "calculation": "small strains in a hybrid", "notes": ["The DFT code strained the relaxed crystal in r²SCANh. Its stresses are corrected for a coarse k-mesh by runs of r²SCAN."], "values": {"Debye temperature": 165}, "minus_measured": {"Debye temperature": 4}, "vCPU_hours": 0.36, "longest_run": "r²SCANh relaxation in a fixed cell for the elastic constants (2 atoms, 4×4×4 k-mesh, 2 steps): 31 s on 16 vCPUs (AMD EPYC)"}]}}